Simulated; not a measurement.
{"formula": "EuTe", "space_group": "Fm-3m", "property": "magnetic order and moments", "units": {}, "notes": ["A real order can be non-collinear, or repeat over a longer distance than any of the few arrangements that are calculated.", "A calculated order is given here only by its sort, so an antiferromagnetic one may have another pattern than the measured one.", "The measured volume is a single paper's, mostly at room temperature, and other papers' can differ from it by 1 or 2%.", "The starting structure is a measured one from the Crystallography Open Database, with 2 atoms in the primitive cell.", "Each ground state has the lowest of a few collinear magnetic orders, which needn't be the real crystal's.", "A method without structure_from relaxed the crystal itself. Its time sums all of its runs on this crystal, with any search of magnetic orders. A method with structure_from starts from that ground state, whose runs its time leaves out, and so does one with relaxed_again_from, which then relaxes the crystal by its own method. Runs on elements and free atoms, which many crystals share, are mostly left out too. Machines differ, so like runs' times can differ severalfold. K-points are counted before symmetry."], "notes_on_several_methods": [{"methods": ["LDA, among collinear orders", "AM05, among collinear orders", "BLYP, among collinear orders", "PBE, among collinear orders", "PBEsol, among collinear orders", "revPBE, among collinear orders", "RPBE, among collinear orders", "BEEF-vdW, among collinear orders", "optB86b-vdW, among collinear orders", "optB88-vdW, among collinear orders", "PBE+D3, among collinear orders", "rev-vdW-DF2, among collinear orders", "revPBE+D3, among collinear orders", "rVV10, among collinear orders", "vdW-DF-cx, among collinear orders", "vdW-DF2, among collinear orders", "vdW-DF3-opt2, among collinear orders", "LAK, among collinear orders", "r²SCAN+D3, among collinear orders", "r²SCAN+D4, among collinear orders", "r²SCAN+rVV10, among collinear orders", "r²SCAN, among collinear orders"], "note": "The ground state's runs didn't search the filling of the open d or f shell, so a state of lower energy, perhaps with a gap, may have been missed."}], "measured": [{"quantity": "magnetic order", "value": "antiferromagnetic", "conditions": "in a type II pattern, with ferromagnetic (111) planes, at low temperature", "source": "quoted by Achleitner, arXiv:1103.1831, 2011"}], "calculated": {"the local density approximation": [{"method": "LDA, among collinear orders", "program": "our DFT code", "values": {"magnetic order": "ferromagnetic"}, "volume_above_measured_percent": -11.9, "vCPU_hours": 0.62, "longest_run": "Our DFT code, LDA relaxation (4 atoms, 2,048 k-points, spin-polarised, 4 steps): 61 s on 16 vCPUs (Intel Xeon)"}], "GGAs": [{"method": "AM05, among collinear orders", "program": "VASP 6.6.1", "values": {"magnetic order": "ferromagnetic"}, "volume_above_measured_percent": -7.4}, {"method": "BLYP, among collinear orders", "program": "our DFT code", "values": {"magnetic order": "ferromagnetic"}, "volume_above_measured_percent": 6.4, "vCPU_hours": 0.61, "longest_run": "Our DFT code, BLYP relaxation (4 atoms, 1,372 k-points, spin-polarised, 5 steps): 84 s on 16 vCPUs (Intel Xeon)"}, {"method": "PBE, among collinear orders", "program": "VASP 6.6.1", "values": {"magnetic order": "ferromagnetic"}, "volume_above_measured_percent": -2.3}, {"method": "PBE, among collinear orders", "program": "our DFT code", "values": {"magnetic order": "ferromagnetic"}, "volume_above_measured_percent": -1.5, "vCPU_hours": 0.83, "longest_run": "Our DFT code, PBE relaxation (4 atoms, 2,048 k-points, spin-polarised, 4 steps): 81 s on 16 vCPUs (Intel Xeon)"}, {"method": "PBEsol, among collinear orders", "program": "our DFT code", "values": {"magnetic order": "ferromagnetic"}, "volume_above_measured_percent": -8.1, "vCPU_hours": 0.47, "longest_run": "Our DFT code, PBEsol single point (8 atoms, 1,024 k-points, spin-polarised): 36 s on 16 vCPUs (Intel Xeon)"}, {"method": "PBEsol, among collinear orders", "program": "VASP 6.6.1", "values": {"magnetic order": "ferromagnetic"}, "volume_above_measured_percent": -8.7}, {"method": "revPBE, among collinear orders", "program": "our DFT code", "values": {"magnetic order": "ferromagnetic"}, "volume_above_measured_percent": 2.5, "vCPU_hours": 0.96, "longest_run": "Our DFT code, revPBE relaxation (8 atoms, 864 k-points, spin-polarised, 4 steps): 2.1 min on 16 vCPUs (Intel Xeon)"}, {"method": "RPBE, among collinear orders", "program": "our DFT code", "values": {"magnetic order": "ferromagnetic"}, "volume_above_measured_percent": 4.0, "vCPU_hours": 0.66, "longest_run": "Our DFT code, RPBE relaxation (8 atoms, 864 k-points, spin-polarised, 4 steps): 72 s on 16 vCPUs (Intel Xeon)"}], "GGAs with dispersion forces": [{"method": "BEEF-vdW, among collinear orders", "program": "VASP 6.6.1", "values": {"magnetic order": "ferromagnetic"}, "volume_above_measured_percent": 4.0}, {"method": "optB86b-vdW, among collinear orders", "program": "VASP 6.6.1", "values": {"magnetic order": "ferromagnetic"}, "volume_above_measured_percent": -5.2}, {"method": "optB88-vdW, among collinear orders", "program": "VASP 6.6.1", "values": {"magnetic order": "ferromagnetic"}, "volume_above_measured_percent": -3.0}, {"method": "PBE+D3, among collinear orders", "program": "our DFT code", "values": {"magnetic order": "ferromagnetic"}, "volume_above_measured_percent": -6.7, "vCPU_hours": 0.82, "longest_run": "Our DFT code, PBE+D3 relaxation (4 atoms, 2,048 k-points, spin-polarised, 4 steps): 83 s on 16 vCPUs (Intel Xeon)"}, {"method": "rev-vdW-DF2, among collinear orders", "program": "VASP 6.6.1", "values": {"magnetic order": "ferromagnetic"}, "volume_above_measured_percent": -4.8}, {"method": "revPBE+D3, among collinear orders", "program": "our DFT code", "values": {"magnetic order": "ferromagnetic"}, "volume_above_measured_percent": -7.6, "vCPU_hours": 0.68, "longest_run": "Our DFT code, revPBE+D3 relaxation (4 atoms, 2,048 k-points, spin-polarised, 4 steps): 70 s on 16 vCPUs (Intel Xeon)"}, {"method": "rVV10, among collinear orders", "program": "VASP 6.6.1", "values": {"magnetic order": "ferromagnetic"}, "volume_above_measured_percent": -1.6}, {"method": "vdW-DF-cx, among collinear orders", "program": "VASP 6.6.1", "values": {"magnetic order": "ferromagnetic"}, "volume_above_measured_percent": -7.0}, {"method": "vdW-DF2, among collinear orders", "program": "VASP 6.6.1", "values": {"magnetic order": "ferromagnetic"}, "volume_above_measured_percent": 7.8}, {"method": "vdW-DF3-opt2, among collinear orders", "program": "VASP 6.6.1", "values": {"magnetic order": "ferromagnetic"}, "volume_above_measured_percent": -5.6}], "meta-GGAs": [{"method": "LAK, among collinear orders", "program": "VASP 6.6.1", "qualified_as": {"magnetic order": "undecided"}, "values": {"magnetic order": "ferromagnetic"}, "volume_above_measured_percent": 4.7}, {"method": "r²SCAN+D3, among collinear orders", "program": "our DFT code", "values": {"magnetic order": "ferromagnetic"}, "volume_above_measured_percent": -2.8, "vCPU_hours": 0.59, "longest_run": "Our DFT code, r²SCAN+D3 single point (8 atoms, 256 k-points, spin-polarised, light settings): 66 s on 4 vCPUs (Intel Xeon)"}, {"method": "r²SCAN+D4, among collinear orders", "program": "our DFT code", "values": {"magnetic order": "ferromagnetic"}, "volume_above_measured_percent": -1.8, "vCPU_hours": 1.1, "longest_run": "Our DFT code, r²SCAN+D4 relaxation (4 atoms, 1,728 k-points, spin-polarised, 4 steps): 1.8 min on 16 vCPUs (Intel Xeon)"}, {"method": "r²SCAN+rVV10, among collinear orders", "program": "our DFT code", "values": {"magnetic order": "ferromagnetic"}, "volume_above_measured_percent": -3.0, "vCPU_hours": 1.2, "longest_run": "Our DFT code, r²SCAN+rVV10 relaxation (4 atoms, 1,728 k-points, spin-polarised, 4 steps): 62 s on 16 vCPUs (Intel Xeon)"}, {"method": "r²SCAN, among collinear orders", "program": "our DFT code", "values": {"magnetic order": "ferromagnetic"}, "volume_above_measured_percent": -0.5, "vCPU_hours": 0.55, "longest_run": "Our DFT code, r²SCAN single point (8 atoms, 256 k-points, spin-polarised, light settings): 59 s on 4 vCPUs (Intel Xeon)"}, {"method": "r²SCAN, among collinear orders", "program": "VASP 6.6.1", "values": {"magnetic order": "ferromagnetic"}, "volume_above_measured_percent": -1.2}, {"method": "r²SCAN, among collinear orders", "program": "ABINIT 10.8.3", "values": {"magnetic order": "ferromagnetic"}, "volume_above_measured_percent": -2.2}], "hybrid functionals": [{"method": "B3LYP, among a few collinear orders from r²SCAN's search", "program": "our DFT code", "qualified_as": {"magnetic order": "undecided"}, "values": {"magnetic order": "antiferromagnetic"}, "volume_above_measured_percent": 7.7, "vCPU_hours": 26, "longest_run": "Our DFT code, B3LYP relaxation (4 atoms, 432 k-points, spin-polarised, 5 steps): 27 min on 16 vCPUs (Intel Xeon)"}, {"method": "HSE06+D3, among a few collinear orders from r²SCAN's search", "program": "our DFT code", "qualified_as": {"magnetic order": "undecided"}, "values": {"magnetic order": "ferromagnetic"}, "volume_above_measured_percent": -4.3, "vCPU_hours": 17, "longest_run": "Our DFT code, HSE06+D3 single point (4 atoms, 432 k-points, spin-polarised): 21 min on 16 vCPUs (Intel Xeon)"}, {"method": "HSE06, among a few collinear orders from r²SCAN's search", "program": "our DFT code", "values": {"magnetic order": "antiferromagnetic"}, "volume_above_measured_percent": 2.9, "vCPU_hours": 18, "longest_run": "Our DFT code, HSE06 single point (4 atoms, 432 k-points, spin-polarised): 17 min on 16 vCPUs (Intel Xeon)"}, {"method": "HSEsol, among a few collinear orders from r²SCAN's search", "program": "our DFT code", "qualified_as": {"magnetic order": "undecided"}, "values": {"magnetic order": "antiferromagnetic"}, "volume_above_measured_percent": -1.3, "vCPU_hours": 15, "longest_run": "Our DFT code, HSEsol relaxation (4 atoms, 432 k-points, spin-polarised, 4 steps): 19 min on 16 vCPUs (Intel Xeon)"}, {"method": "PBE0, among a few collinear orders from r²SCAN's search", "program": "our DFT code", "values": {"magnetic order": "antiferromagnetic"}, "volume_above_measured_percent": 2.8, "vCPU_hours": 17, "longest_run": "Our DFT code, PBE0 relaxation (4 atoms, 432 k-points, spin-polarised, 4 steps): 21 min on 16 vCPUs (Intel Xeon)"}, {"method": "r²SCAN0, among a few collinear orders from r²SCAN's search", "program": "our DFT code", "values": {"magnetic order": "antiferromagnetic"}, "volume_above_measured_percent": 3.0, "vCPU_hours": 18, "longest_run": "Our DFT code, r²SCAN0 relaxation (4 atoms, 432 k-points, spin-polarised, 4 steps): 18 min on 16 vCPUs (Intel Xeon)"}, {"method": "r²SCANh, among a few collinear orders from r²SCAN's search", "program": "our DFT code", "values": {"magnetic order": "antiferromagnetic"}, "volume_above_measured_percent": 1.8, "vCPU_hours": 14, "longest_run": "Our DFT code, r²SCANh relaxation (4 atoms, 432 k-points, spin-polarised, 4 steps): 16 min on 16 vCPUs (Intel Xeon)"}]}, "without_a_value": [{"methods": ["SCAN in VASP"], "why": "Our set-up doesn't run it."}, {"methods": ["revTPSS in VASP"], "why": "Our set-up doesn't run it."}, {"methods": ["MS2 in VASP"], "why": "Our set-up doesn't run it."}, {"methods": ["r²SCAN-L in VASP"], "why": "Our set-up doesn't run it."}, {"methods": ["OFR2 in VASP"], "why": "Our set-up doesn't run it."}]}